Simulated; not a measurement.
{"formula": "WCl6", "space_group": "R-3", "property": "cell", "units": {"volume": "Å³ per atom", "a": "Å", "c": "Å"}, "notes": ["The measured volume is a single paper's, mostly at room temperature, and other papers' can differ from it by 1 or 2%.", "A calculated cell leaves out zero-point and thermal expansion, unless its method names them.", "The starting structure is a measured one from the Crystallography Open Database, with 7 atoms in the primitive cell.", "The ground states with a U are in PBE+U (U = 6.2 eV on W).", "A method without structure_from relaxed the crystal itself. Its time sums all of its runs on this crystal, with any search of magnetic orders. A method with structure_from starts from that ground state, whose runs its time leaves out, and so does one with relaxed_again_from, which then relaxes the crystal by its own method. Runs on elements and free atoms, which many crystals share, are mostly left out too. Machines differ, so like runs' times can differ severalfold. K-points are counted before symmetry."], "notes_on_several_methods": [{"methods": ["MACE-MPA-0 (a learned potential that was trained on PBE), at its own relaxed structure and not DFT's", "PET-MAD (a learned potential that was trained on r²SCAN), at its own relaxed structure and not DFT's", "PET-OMat (a learned potential that was trained on PBE), at its own relaxed structure and not DFT's", "PET-OMATPES (a learned potential that was trained on r²SCAN), at its own relaxed structure and not DFT's"], "note": "If its parts are held together only weakly, the volume can be far off, since the energy then changes little with the gaps between them and no potential has dispersion."}], "caution": "Some of these results are doubtful; see the notes after them.", "measured": [{"quantity": "volume", "value": 25.5, "conditions": "at an unlisted temperature", "source": "Recueil des Travaux Chimiques des Pays-Bas et de la Belgique 62, 197, 1943; COD 1537510", "remark": "Cells that old were often given in kX units, and so may be 0.2% too short."}, {"quantity": "a", "value": 6.088, "conditions": "at an unlisted temperature", "source": "Recueil des Travaux Chimiques des Pays-Bas et de la Belgique 62, 197, 1943; COD 1537510"}, {"quantity": "c", "value": 16.68, "conditions": "at an unlisted temperature", "source": "Recueil des Travaux Chimiques des Pays-Bas et de la Belgique 62, 197, 1943; COD 1537510"}], "calculated": {"learned potentials": [{"method": "MACE-MPA-0 (a learned potential that was trained on PBE), at its own relaxed structure and not DFT's", "program": "UPET 0.3.1; MACE 0.3.16; ASE 3.30", "calculation": "a look by learned potentials", "values": {"volume": 31.23}, "minus_measured": {"volume": 5.73}, "vCPU_hours": 0.35, "longest_run": "The learned potentials MACE-MPA-0, PET-MAD, PET-OMat and PET-OMATPES, relaxation in each (36 atoms): 64 s on 4 vCPUs (AMD EPYC)", "time_is_shared_with": ["PET-MAD", "PET-OMATPES", "PET-OMat"]}, {"method": "PET-MAD (a learned potential that was trained on r²SCAN), at its own relaxed structure and not DFT's", "program": "UPET 0.3.1; MACE 0.3.16; ASE 3.30", "calculation": "a look by learned potentials", "values": {"volume": 27.05}, "minus_measured": {"volume": 1.55}, "vCPU_hours": 0.35, "longest_run": "The learned potentials MACE-MPA-0, PET-MAD, PET-OMat and PET-OMATPES, relaxation in each (36 atoms): 64 s on 4 vCPUs (AMD EPYC)", "time_is_shared_with": ["PET-OMATPES", "PET-OMat", "MACE-MPA-0"]}, {"method": "PET-OMat (a learned potential that was trained on PBE), at its own relaxed structure and not DFT's", "program": "UPET 0.3.1; MACE 0.3.16; ASE 3.30", "calculation": "a look by learned potentials", "values": {"volume": 33.88}, "minus_measured": {"volume": 8.38}, "vCPU_hours": 0.35, "longest_run": "The learned potentials MACE-MPA-0, PET-MAD, PET-OMat and PET-OMATPES, relaxation in each (36 atoms): 64 s on 4 vCPUs (AMD EPYC)", "time_is_shared_with": ["PET-MAD", "PET-OMATPES", "MACE-MPA-0"]}, {"method": "PET-OMATPES (a learned potential that was trained on r²SCAN), at its own relaxed structure and not DFT's", "program": "UPET 0.3.1; MACE 0.3.16; ASE 3.30", "calculation": "a look by learned potentials", "values": {"volume": 27.74}, "minus_measured": {"volume": 2.24}, "vCPU_hours": 0.35, "longest_run": "The learned potentials MACE-MPA-0, PET-MAD, PET-OMat and PET-OMATPES, relaxation in each (36 atoms): 64 s on 4 vCPUs (AMD EPYC)", "time_is_shared_with": ["PET-MAD", "PET-OMat", "MACE-MPA-0"]}], "the local density approximation": [{"method": "LDA", "program": "our DFT code", "values": {"volume": 22.7, "a": 5.867, "c": 15.985}, "minus_measured": {"volume": -2.8, "a": -0.221, "c": -0.695}, "volume_above_measured_percent": -11.0, "vCPU_hours": 0.064, "longest_run": "Our DFT code, LDA relaxation (7 atoms, 320 k-points, 5 steps): 9 s on 16 vCPUs (Intel Xeon)"}], "GGAs": [{"method": "BLYP", "program": "our DFT code", "caution": "Some of these results are doubtful; see the notes after them.", "values": {"volume": 137.49}, "minus_measured": {"volume": 111.99}, "volume_above_measured_percent": 439.3, "vCPU_hours": 0.11, "longest_run": "Our DFT code, BLYP relaxation (7 atoms, 4×4×4 k-mesh, 27 steps): 53 s on 4 vCPUs (AMD EPYC)"}, {"method": "PBE", "program": "VASP 6.6.1", "caution": "Some of these results are doubtful; see the notes after them.", "values": {"volume": 35.31, "a": 6.86, "c": 18.193}, "minus_measured": {"volume": 9.81, "a": 0.772, "c": 1.513}, "volume_above_measured_percent": 38.5}, {"method": "PBE", "program": "our DFT code", "caution": "Some of these results are doubtful; see the notes after them.", "values": {"volume": 35.46, "a": 6.887, "c": 18.127}, "minus_measured": {"volume": 9.96, "a": 0.799, "c": 1.447}, "volume_above_measured_percent": 39.1, "vCPU_hours": 0.036, "longest_run": "Our DFT code, PBE relaxation (7 atoms, 4×4×4 k-mesh, 10 steps): 9 s on 4 vCPUs (AMD EPYC)"}, {"method": "PBEsol", "program": "our DFT code", "values": {"volume": 27.1, "a": 6.243, "c": 16.86}, "minus_measured": {"volume": 1.6, "a": 0.155, "c": 0.18}, "volume_above_measured_percent": 6.3, "vCPU_hours": 0.034, "longest_run": "Our DFT code, PBEsol relaxation (7 atoms, 6×6×6 k-mesh, 5 steps): 9 s on 4 vCPUs (AMD EPYC)"}, {"method": "PBEsol", "program": "VASP 6.6.1", "values": {"volume": 27.1, "a": 6.239, "c": 16.881}, "minus_measured": {"volume": 1.6, "a": 0.151, "c": 0.201}, "volume_above_measured_percent": 6.3}, {"method": "revPBE", "program": "our DFT code", "caution": "Some of these results are doubtful; see the notes after them.", "values": {"volume": 55.69, "a": 8.126, "c": 20.447}, "minus_measured": {"volume": 30.19, "a": 2.038, "c": 3.767}, "volume_above_measured_percent": 118.4, "vCPU_hours": 0.07, "longest_run": "Our DFT code, revPBE relaxation (7 atoms, 4×4×4 k-mesh, 20 steps): 22 s on 4 vCPUs (AMD EPYC)"}, {"method": "RPBE", "program": "our DFT code", "caution": "Some of these results are doubtful; see the notes after them.", "values": {"volume": 44.75, "a": 7.509, "c": 19.245}, "minus_measured": {"volume": 19.25, "a": 1.421, "c": 2.565}, "volume_above_measured_percent": 75.5, "vCPU_hours": 0.042, "longest_run": "Our DFT code, RPBE relaxation (7 atoms, 4×4×4 k-mesh, 16 steps): 15 s on 4 vCPUs (AMD EPYC)"}], "GGAs with dispersion forces": [{"method": "BEEF-vdW", "program": "VASP 6.6.1", "values": {"volume": 30.29, "a": 6.459, "c": 17.604}, "minus_measured": {"volume": 4.79, "a": 0.371, "c": 0.924}, "volume_above_measured_percent": 18.8}, {"method": "optB86b-vdW", "program": "VASP 6.6.1", "values": {"volume": 25.26, "a": 6.063, "c": 16.663}, "minus_measured": {"volume": -0.24, "a": -0.025, "c": -0.017}, "volume_above_measured_percent": -0.9}, {"method": "optB88-vdW", "program": "VASP 6.6.1", "values": {"volume": 25.38, "a": 6.075, "c": 16.681}, "minus_measured": {"volume": -0.12, "a": -0.013, "c": 0.001}, "volume_above_measured_percent": -0.4}, {"method": "PBE+D3", "program": "our DFT code", "values": {"volume": 25.94, "a": 6.124, "c": 16.769}, "minus_measured": {"volume": 0.44, "a": 0.036, "c": 0.089}, "volume_above_measured_percent": 1.7, "vCPU_hours": 0.038, "longest_run": "Our DFT code, PBE+D3 relaxation (7 atoms, 6×6×6 k-mesh, 5 steps): 10 s on 4 vCPUs (AMD EPYC)"}, {"method": "rev-vdW-DF2", "program": "VASP 6.6.1", "values": {"volume": 25.35, "a": 6.073, "c": 16.668}, "minus_measured": {"volume": -0.15, "a": -0.015, "c": -0.012}, "volume_above_measured_percent": -0.6}, {"method": "revPBE+D3", "program": "our DFT code", "values": {"volume": 25.25, "a": 6.057, "c": 16.693}, "minus_measured": {"volume": -0.25, "a": -0.031, "c": 0.013}, "volume_above_measured_percent": -0.9, "vCPU_hours": 0.04, "longest_run": "Our DFT code, revPBE+D3 relaxation (7 atoms, 6×6×6 k-mesh, 5 steps): 10 s on 4 vCPUs (AMD EPYC)"}, {"method": "rVV10", "program": "VASP 6.6.1", "values": {"volume": 25.1, "a": 6.058, "c": 16.588}, "minus_measured": {"volume": -0.4, "a": -0.03, "c": -0.092}, "volume_above_measured_percent": -1.5}, {"method": "vdW-DF-cx", "program": "VASP 6.6.1", "values": {"volume": 26.1, "a": 6.128, "c": 16.857}, "minus_measured": {"volume": 0.6, "a": 0.04, "c": 0.177}, "volume_above_measured_percent": 2.4}, {"method": "vdW-DF2", "program": "VASP 6.6.1", "values": {"volume": 27.56, "a": 6.251, "c": 17.105}, "minus_measured": {"volume": 2.06, "a": 0.163, "c": 0.425}, "volume_above_measured_percent": 8.1}, {"method": "vdW-DF3-opt2", "program": "VASP 6.6.1", "values": {"volume": 24.69, "a": 6.02, "c": 16.523}, "minus_measured": {"volume": -0.81, "a": -0.068, "c": -0.157}, "volume_above_measured_percent": -3.2}], "meta-GGAs": [{"method": "LAK", "program": "VASP 6.6.1", "values": {"volume": 25.89, "a": 6.123, "c": 16.742}, "minus_measured": {"volume": 0.39, "a": 0.035, "c": 0.062}, "volume_above_measured_percent": 1.5}, {"method": "MS2", "program": "VASP 6.6.1", "values": {"volume": 29.37, "a": 6.399, "c": 17.395}, "minus_measured": {"volume": 3.87, "a": 0.311, "c": 0.715}, "volume_above_measured_percent": 15.2}, {"method": "revTPSS", "program": "VASP 6.6.1", "caution": "Some of these results are doubtful; see the notes after them.", "values": {"volume": 44.13, "a": 7.391, "c": 19.589}, "minus_measured": {"volume": 18.63, "a": 1.303, "c": 2.909}, "volume_above_measured_percent": 73.1}, {"method": "r²SCAN", "program": "our DFT code", "values": {"volume": 27.62, "a": 6.255, "c": 17.117}, "minus_measured": {"volume": 2.12, "a": 0.167, "c": 0.437}, "volume_above_measured_percent": 8.3, "vCPU_hours": 0.063, "longest_run": "Our DFT code, r²SCAN single point with band energies (7 atoms, 4×4×4 k-mesh, bands at 68 k-points): 8 s on 4 vCPUs (AMD EPYC)"}, {"method": "r²SCAN", "program": "VASP 6.6.1", "values": {"volume": 27.55, "a": 6.25, "c": 17.104}, "minus_measured": {"volume": 2.05, "a": 0.162, "c": 0.424}, "volume_above_measured_percent": 8.1}, {"method": "r²SCAN", "program": "ABINIT 10.8.3", "values": {"volume": 27.9, "a": 6.273, "c": 17.192}, "minus_measured": {"volume": 2.4, "a": 0.185, "c": 0.512}, "volume_above_measured_percent": 9.4}, {"method": "r²SCAN+D3", "program": "our DFT code", "values": {"volume": 25.61, "a": 6.096, "c": 16.713}, "minus_measured": {"volume": 0.11, "a": 0.008, "c": 0.033}, "volume_above_measured_percent": 0.4, "vCPU_hours": 0.079, "longest_run": "Our DFT code, r²SCAN+D3 relaxation (7 atoms, 6×6×6 k-mesh, 5 steps): 10 s on 16 vCPUs (Intel Xeon)"}, {"method": "r²SCAN+D4", "program": "our DFT code", "values": {"volume": 25.99, "a": 6.127, "c": 16.79}, "minus_measured": {"volume": 0.49, "a": 0.039, "c": 0.11}, "volume_above_measured_percent": 2.0, "vCPU_hours": 0.073, "longest_run": "Our DFT code, r²SCAN+D4 relaxation (7 atoms, 6×6×6 k-mesh, 4 steps): 9 s on 16 vCPUs (Intel Xeon)"}, {"method": "r²SCAN+rVV10", "program": "our DFT code", "values": {"volume": 25.13, "a": 6.054, "c": 16.627}, "minus_measured": {"volume": -0.37, "a": -0.034, "c": -0.053}, "volume_above_measured_percent": -1.4, "vCPU_hours": 0.13, "longest_run": "Our DFT code, r²SCAN+rVV10 relaxation (7 atoms, 6×6×6 k-mesh, 5 steps): 18 s on 16 vCPUs (Intel Xeon)"}, {"method": "r²SCAN-L", "program": "VASP 6.6.1", "values": {"volume": 27.09, "a": 6.212, "c": 17.025}, "minus_measured": {"volume": 1.59, "a": 0.124, "c": 0.345}, "volume_above_measured_percent": 6.3}, {"method": "SCAN", "program": "VASP 6.6.1", "values": {"volume": 26.59, "a": 6.189, "c": 16.832}, "minus_measured": {"volume": 1.09, "a": 0.101, "c": 0.152}, "volume_above_measured_percent": 4.3}], "functionals with a Hubbard U": [{"method": "PBE+U", "program": "our DFT code", "caution": "Some of these results are doubtful; see the notes after them.", "values": {"volume": 36.05, "a": 6.929, "c": 18.211}, "minus_measured": {"volume": 10.55, "a": 0.841, "c": 1.531}, "volume_above_measured_percent": 41.4, "vCPU_hours": 0.043, "longest_run": "Our DFT code, PBE+U relaxation (7 atoms, 4×4×4 k-mesh, 11 steps): 11 s on 4 vCPUs (AMD EPYC)"}], "hybrid functionals": [{"method": "B3LYP", "program": "our DFT code", "caution": "Some of these results are doubtful; see the notes after them.", "values": {"volume": 109.05}, "minus_measured": {"volume": 83.55}, "volume_above_measured_percent": 327.7, "vCPU_hours": 1.0, "longest_run": "Our DFT code, B3LYP relaxation (7 atoms, 3×3×3 k-mesh, 20 steps): 3.1 min on 16 vCPUs (Intel Xeon)"}, {"method": "HSE06", "program": "our DFT code", "caution": "Some of these results are doubtful; see the notes after them.", "values": {"volume": 35.03, "a": 6.83, "c": 18.209}, "minus_measured": {"volume": 9.53, "a": 0.742, "c": 1.529}, "volume_above_measured_percent": 37.4, "vCPU_hours": 0.3, "longest_run": "Our DFT code, HSE06 relaxation (7 atoms, 3×3×3 k-mesh, 9 steps): 24 s on 16 vCPUs (AMD EPYC)"}, {"method": "HSE06", "program": "VASP 6.6.1", "caution": "Some of these results are doubtful; see the notes after them.", "values": {"volume": 34.89, "a": 6.837, "c": 18.104}, "minus_measured": {"volume": 9.39, "a": 0.749, "c": 1.424}, "volume_above_measured_percent": 36.9}, {"method": "HSE06+D3", "program": "our DFT code", "values": {"volume": 25.28, "a": 6.067, "c": 16.656}, "minus_measured": {"volume": -0.22, "a": -0.021, "c": -0.024}, "volume_above_measured_percent": -0.8, "vCPU_hours": 0.22, "longest_run": "Our DFT code, r²SCAN+rVV10 relaxation (7 atoms, 6×6×6 k-mesh, 5 steps): 18 s on 16 vCPUs (Intel Xeon)"}, {"method": "HSEsol", "program": "our DFT code", "values": {"volume": 28.35, "a": 6.32, "c": 17.214}, "minus_measured": {"volume": 2.85, "a": 0.232, "c": 0.534}, "volume_above_measured_percent": 11.2, "vCPU_hours": 0.73, "longest_run": "Our DFT code, HSEsol relaxation (7 atoms, 3×3×3 k-mesh, 7 steps): 1.7 min on 16 vCPUs (Intel Xeon)"}, {"method": "PBE0", "program": "our DFT code", "caution": "Some of these results are doubtful; see the notes after them.", "values": {"volume": 35.31, "a": 6.843, "c": 18.284}, "minus_measured": {"volume": 9.81, "a": 0.755, "c": 1.604}, "volume_above_measured_percent": 38.5, "vCPU_hours": 0.35, "longest_run": "Our DFT code, PBE0 relaxation (7 atoms, 3×3×3 k-mesh, 9 steps): 39 s on 16 vCPUs (Intel Xeon)"}, {"method": "r²SCAN0", "program": "our DFT code", "values": {"volume": 28.14, "a": 6.292, "c": 17.238}, "minus_measured": {"volume": 2.64, "a": 0.204, "c": 0.558}, "volume_above_measured_percent": 10.4, "vCPU_hours": 0.23, "longest_run": "Our DFT code, r²SCAN0 relaxation (7 atoms, 3×3×3 k-mesh, 6 steps): 18 s on 16 vCPUs (AMD EPYC)"}, {"method": "r²SCANh", "program": "our DFT code", "values": {"volume": 27.9, "a": 6.272, "c": 17.196}, "minus_measured": {"volume": 2.4, "a": 0.184, "c": 0.516}, "volume_above_measured_percent": 9.4, "vCPU_hours": 0.19, "longest_run": "Our DFT code, r²SCANh single point with band energies (7 atoms, 4×4×4 k-mesh, bands at 2 k-points): 15 s on 16 vCPUs (Intel Xeon)"}]}, "without_a_value": [{"methods": ["AM05 in VASP"], "why": "It gave no result. The electrons did not reach self-consistency."}, {"methods": ["OFR2 in VASP"], "why": "Our set-up doesn't run it."}], "notes_on_the_results": {"notes_on_several_methods": [{"methods": ["BLYP", "revPBE", "RPBE", "revTPSS", "B3LYP"], "note": "Its relaxation moved far from the starting structure, so its bonding may differ from the real crystal's."}, {"methods": ["BLYP", "PBE", "revPBE", "RPBE", "revTPSS", "PBE+U", "B3LYP", "HSE06", "PBE0"], "note": "Its layers, chains or molecules are all but unbound in this functional, so its volume probably depends on where the relaxation stopped."}]}}